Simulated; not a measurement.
{"formula": "NbN", "space_group": "Fm-3m", "property": "cell", "units": {"volume": "Å³ per atom", "a": "Å"}, "notes": ["The measured volume is a single paper's, mostly at room temperature, and other papers' can differ from it by 1 or 2%.", "A calculated cell leaves out zero-point and thermal expansion, unless its method names them.", "The starting structure is a measured one from the Crystallography Open Database, with 2 atoms in the primitive cell.", "A method without structure_from relaxed the crystal itself. Its time sums all of its runs on this crystal, with any search of magnetic orders. A method with structure_from starts from that ground state, whose runs its time leaves out, and so does one with relaxed_again_from, which then relaxes the crystal by its own method. Runs on elements and free atoms, which many crystals share, are mostly left out too. Machines differ, so like runs' times can differ severalfold. K-points are counted before symmetry."], "measured": [{"quantity": "volume", "value": 10.52, "conditions": "at an unlisted temperature", "source": "Yen et al., Journal of Applied Physics 38, 2268, 1967; COD 1539407"}, {"quantity": "a", "value": 4.382, "conditions": "at an unlisted temperature", "source": "Yen et al., Journal of Applied Physics 38, 2268, 1967; COD 1539407"}], "calculated": {"learned potentials": [{"method": "MACE-MPA-0 (a learned potential that was trained on PBE), at its own relaxed structure and not DFT's", "program": "UPET 0.3.1; MACE 0.3.16; ASE 3.30", "calculation": "a look by learned potentials", "values": {"volume": 11.02}, "minus_measured": {"volume": 0.5}, "vCPU_hours": 0.29, "longest_run": "The learned potentials MACE-MPA-0, PET-MAD, PET-OMat and PET-OMATPES, relaxation in each (29 atoms): 37 s on 4 vCPUs (AMD EPYC)", "time_is_shared_with": ["PET-MAD", "PET-OMATPES", "PET-OMat"]}, {"method": "PET-MAD (a learned potential that was trained on r²SCAN), at its own relaxed structure and not DFT's", "program": "UPET 0.3.1; MACE 0.3.16; ASE 3.30", "calculation": "a look by learned potentials", "values": {"volume": 10.79}, "minus_measured": {"volume": 0.27}, "vCPU_hours": 0.29, "longest_run": "The learned potentials MACE-MPA-0, PET-MAD, PET-OMat and PET-OMATPES, relaxation in each (29 atoms): 37 s on 4 vCPUs (AMD EPYC)", "time_is_shared_with": ["PET-OMATPES", "PET-OMat", "MACE-MPA-0"]}, {"method": "PET-OMat (a learned potential that was trained on PBE), at its own relaxed structure and not DFT's", "program": "UPET 0.3.1; MACE 0.3.16; ASE 3.30", "calculation": "a look by learned potentials", "values": {"volume": 11.05}, "minus_measured": {"volume": 0.53}, "vCPU_hours": 0.29, "longest_run": "The learned potentials MACE-MPA-0, PET-MAD, PET-OMat and PET-OMATPES, relaxation in each (29 atoms): 37 s on 4 vCPUs (AMD EPYC)", "time_is_shared_with": ["PET-MAD", "PET-OMATPES", "MACE-MPA-0"]}, {"method": "PET-OMATPES (a learned potential that was trained on r²SCAN), at its own relaxed structure and not DFT's", "program": "UPET 0.3.1; MACE 0.3.16; ASE 3.30", "calculation": "a look by learned potentials", "values": {"volume": 11.01}, "minus_measured": {"volume": 0.49}, "vCPU_hours": 0.29, "longest_run": "The learned potentials MACE-MPA-0, PET-MAD, PET-OMat and PET-OMATPES, relaxation in each (29 atoms): 37 s on 4 vCPUs (AMD EPYC)", "time_is_shared_with": ["PET-MAD", "PET-OMat", "MACE-MPA-0"]}], "the local density approximation": [{"method": "LDA", "program": "our DFT code", "values": {"volume": 10.33, "a": 4.356}, "minus_measured": {"volume": -0.19, "a": -0.026}, "volume_above_measured_percent": -1.8, "vCPU_hours": 0.027, "longest_run": "Our DFT code, LDA relaxation (2 atoms, 22×22×22 k-mesh, 4 steps): 9 s on 4 vCPUs (AMD EPYC)"}], "GGAs": [{"method": "AM05", "program": "VASP 6.6.1", "values": {"volume": 10.45, "a": 4.373}, "minus_measured": {"volume": -0.07, "a": -0.009}, "volume_above_measured_percent": -0.6}, {"method": "BLYP", "program": "our DFT code", "values": {"volume": 11.23, "a": 4.479}, "minus_measured": {"volume": 0.71, "a": 0.097}, "volume_above_measured_percent": 6.8, "vCPU_hours": 0.028, "longest_run": "Our DFT code, BLYP relaxation (2 atoms, 21×21×21 k-mesh, 4 steps): 12 s on 4 vCPUs (AMD EPYC)"}, {"method": "PBE", "program": "VASP 6.6.1", "values": {"volume": 10.8, "a": 4.421}, "minus_measured": {"volume": 0.28, "a": 0.039}, "volume_above_measured_percent": 2.7}, {"method": "PBE", "program": "our DFT code", "values": {"volume": 10.8, "a": 4.421}, "minus_measured": {"volume": 0.28, "a": 0.039}, "volume_above_measured_percent": 2.7, "vCPU_hours": 0.027, "longest_run": "Our DFT code, PBE relaxation (2 atoms, 21×21×21 k-mesh, 4 steps): 11 s on 4 vCPUs (AMD EPYC)"}, {"method": "PBEsol", "program": "our DFT code", "values": {"volume": 10.5, "a": 4.38}, "minus_measured": {"volume": -0.02, "a": -0.002}, "volume_above_measured_percent": -0.1, "vCPU_hours": 0.029, "longest_run": "Our DFT code, PBEsol relaxation (2 atoms, 16×16×16 k-mesh, 5 steps): 10 s on 4 vCPUs (AMD EPYC)"}, {"method": "PBEsol", "program": "VASP 6.6.1", "values": {"volume": 10.51, "a": 4.38}, "minus_measured": {"volume": -0.01, "a": -0.002}, "volume_above_measured_percent": -0.1}, {"method": "revPBE", "program": "our DFT code", "values": {"volume": 10.91, "a": 4.436}, "minus_measured": {"volume": 0.39, "a": 0.054}, "volume_above_measured_percent": 3.7, "vCPU_hours": 0.024, "longest_run": "Our DFT code, revPBE relaxation (2 atoms, 21×21×21 k-mesh, 4 steps): 12 s on 4 vCPUs (AMD EPYC)"}, {"method": "RPBE", "program": "our DFT code", "values": {"volume": 10.95, "a": 4.442}, "minus_measured": {"volume": 0.43, "a": 0.06}, "volume_above_measured_percent": 4.1, "vCPU_hours": 0.023, "longest_run": "Our DFT code, RPBE relaxation (2 atoms, 16×16×16 k-mesh, 5 steps): 8 s on 4 vCPUs (AMD EPYC)"}], "GGAs with dispersion forces": [{"method": "BEEF-vdW", "program": "VASP 6.6.1", "values": {"volume": 10.86, "a": 4.429}, "minus_measured": {"volume": 0.34, "a": 0.047}, "volume_above_measured_percent": 3.2}, {"method": "optB86b-vdW", "program": "VASP 6.6.1", "values": {"volume": 10.69, "a": 4.405}, "minus_measured": {"volume": 0.17, "a": 0.023}, "volume_above_measured_percent": 1.6}, {"method": "optB88-vdW", "program": "VASP 6.6.1", "values": {"volume": 10.84, "a": 4.426}, "minus_measured": {"volume": 0.32, "a": 0.044}, "volume_above_measured_percent": 3.0}, {"method": "PBE+D3", "program": "our DFT code", "values": {"volume": 10.53, "a": 4.384}, "minus_measured": {"volume": 0.01, "a": 0.002}, "volume_above_measured_percent": 0.2, "vCPU_hours": 0.024, "longest_run": "Our DFT code, PBE+D3 relaxation (2 atoms, 21×21×21 k-mesh, 4 steps): 7 s on 4 vCPUs (AMD EPYC)"}, {"method": "rev-vdW-DF2", "program": "VASP 6.6.1", "values": {"volume": 10.7, "a": 4.406}, "minus_measured": {"volume": 0.18, "a": 0.024}, "volume_above_measured_percent": 1.7}, {"method": "revPBE+D3", "program": "our DFT code", "values": {"volume": 10.39, "a": 4.365}, "minus_measured": {"volume": -0.13, "a": -0.017}, "volume_above_measured_percent": -1.2, "vCPU_hours": 0.026, "longest_run": "Our DFT code, revPBE+D3 relaxation (2 atoms, 16×16×16 k-mesh, 5 steps): 7 s on 4 vCPUs (AMD EPYC)"}, {"method": "rVV10", "program": "VASP 6.6.1", "values": {"volume": 11.1, "a": 4.462}, "minus_measured": {"volume": 0.58, "a": 0.08}, "volume_above_measured_percent": 5.6}, {"method": "vdW-DF-cx", "program": "VASP 6.6.1", "values": {"volume": 10.58, "a": 4.391}, "minus_measured": {"volume": 0.06, "a": 0.009}, "volume_above_measured_percent": 0.6}, {"method": "vdW-DF2", "program": "VASP 6.6.1", "values": {"volume": 11.55, "a": 4.52}, "minus_measured": {"volume": 1.03, "a": 0.138}, "volume_above_measured_percent": 9.8}, {"method": "vdW-DF3-opt2", "program": "VASP 6.6.1", "values": {"volume": 10.67, "a": 4.403}, "minus_measured": {"volume": 0.15, "a": 0.021}, "volume_above_measured_percent": 1.4}], "meta-GGAs": [{"method": "LAK", "program": "VASP 6.6.1", "values": {"volume": 11.02, "a": 4.45}, "minus_measured": {"volume": 0.5, "a": 0.068}, "volume_above_measured_percent": 4.7}, {"method": "MS2", "program": "VASP 6.6.1", "values": {"volume": 10.63, "a": 4.397}, "minus_measured": {"volume": 0.11, "a": 0.015}, "volume_above_measured_percent": 1.0}, {"method": "OFR2", "program": "VASP 6.6.1", "values": {"volume": 10.65, "a": 4.401}, "minus_measured": {"volume": 0.13, "a": 0.019}, "volume_above_measured_percent": 1.3}, {"method": "revTPSS", "program": "VASP 6.6.1", "values": {"volume": 10.68, "a": 4.404}, "minus_measured": {"volume": 0.16, "a": 0.022}, "volume_above_measured_percent": 1.5}, {"method": "r²SCAN", "program": "our DFT code", "values": {"volume": 10.73, "a": 4.411}, "minus_measured": {"volume": 0.21, "a": 0.029}, "volume_above_measured_percent": 2.0, "vCPU_hours": 0.051, "longest_run": "Our DFT code, r²SCAN relaxation (2 atoms, 16×16×16 k-mesh, spin-polarised, 4 steps): 12 s on 4 vCPUs (AMD EPYC)"}, {"method": "r²SCAN", "program": "VASP 6.6.1", "values": {"volume": 10.73, "a": 4.411}, "minus_measured": {"volume": 0.21, "a": 0.029}, "volume_above_measured_percent": 2.0}, {"method": "r²SCAN", "program": "ABINIT 10.8.3", "values": {"volume": 10.72, "a": 4.411}, "minus_measured": {"volume": 0.2, "a": 0.029}, "volume_above_measured_percent": 2.0}, {"method": "r²SCAN+D3", "program": "our DFT code", "values": {"volume": 10.61, "a": 4.395}, "minus_measured": {"volume": 0.09, "a": 0.013}, "volume_above_measured_percent": 0.9, "vCPU_hours": 0.056, "longest_run": "Our DFT code, r²SCAN+D3 relaxation (2 atoms, 16×16×16 k-mesh, spin-polarised, 5 steps): 16 s on 4 vCPUs (AMD EPYC)"}, {"method": "r²SCAN+D4", "program": "our DFT code", "values": {"volume": 10.65, "a": 4.4}, "minus_measured": {"volume": 0.13, "a": 0.018}, "volume_above_measured_percent": 1.3, "vCPU_hours": 0.052, "longest_run": "Our DFT code, r²SCAN+D4 relaxation (2 atoms, 16×16×16 k-mesh, spin-polarised, 5 steps): 16 s on 4 vCPUs (AMD EPYC)"}, {"method": "r²SCAN+rVV10", "program": "our DFT code", "values": {"volume": 10.67, "a": 4.403}, "minus_measured": {"volume": 0.15, "a": 0.021}, "volume_above_measured_percent": 1.4, "vCPU_hours": 0.077, "longest_run": "Our DFT code, r²SCAN+rVV10 relaxation (2 atoms, 16×16×16 k-mesh, spin-polarised, 5 steps): 22 s on 4 vCPUs (AMD EPYC)"}, {"method": "r²SCAN-L", "program": "VASP 6.6.1", "values": {"volume": 10.79, "a": 4.42}, "minus_measured": {"volume": 0.27, "a": 0.038}, "volume_above_measured_percent": 2.6}, {"method": "SCAN", "program": "VASP 6.6.1", "values": {"volume": 10.68, "a": 4.404}, "minus_measured": {"volume": 0.16, "a": 0.022}, "volume_above_measured_percent": 1.5}], "hybrid functionals": [{"method": "B3LYP", "program": "our DFT code", "values": {"volume": 10.89, "a": 4.433}, "minus_measured": {"volume": 0.37, "a": 0.051}, "volume_above_measured_percent": 3.5, "vCPU_hours": 1.6, "longest_run": "Our DFT code, r²SCAN+U single point (4 atoms, 1,372 k-points, spin-polarised, light settings): 4.8 min on 4 vCPUs (Intel Xeon)"}, {"method": "HSE06", "program": "our DFT code", "values": {"volume": 10.5, "a": 4.38}, "minus_measured": {"volume": -0.02, "a": -0.002}, "volume_above_measured_percent": -0.2, "vCPU_hours": 1.7, "longest_run": "Our DFT code, r²SCAN+U single point (4 atoms, 1,372 k-points, spin-polarised, light settings): 4.8 min on 4 vCPUs (Intel Xeon)"}, {"method": "HSE06", "program": "VASP 6.6.1", "values": {"volume": 10.5, "a": 4.379}, "minus_measured": {"volume": -0.02, "a": -0.003}, "volume_above_measured_percent": -0.2}, {"method": "HSE06+D3", "program": "our DFT code", "values": {"volume": 10.19, "a": 4.336}, "minus_measured": {"volume": -0.33, "a": -0.046}, "volume_above_measured_percent": -3.1, "vCPU_hours": 1.8, "longest_run": "Our DFT code, r²SCAN+U single point (4 atoms, 1,372 k-points, spin-polarised, light settings): 5.1 min on 4 vCPUs (Intel Xeon)"}, {"method": "HSEsol", "program": "our DFT code", "values": {"volume": 10.33, "a": 4.356}, "minus_measured": {"volume": -0.19, "a": -0.026}, "volume_above_measured_percent": -1.8, "vCPU_hours": 1.6, "longest_run": "Our DFT code, r²SCAN+U single point (4 atoms, 1,372 k-points, spin-polarised, light settings): 4.8 min on 4 vCPUs (Intel Xeon)"}, {"method": "PBE0", "program": "our DFT code", "values": {"volume": 10.5, "a": 4.38}, "minus_measured": {"volume": -0.02, "a": -0.002}, "volume_above_measured_percent": -0.1, "vCPU_hours": 1.8, "longest_run": "Our DFT code, r²SCAN+U single point (4 atoms, 1,372 k-points, spin-polarised, light settings): 4.8 min on 4 vCPUs (Intel Xeon)"}, {"method": "r²SCAN0", "program": "our DFT code", "values": {"volume": 10.5, "a": 4.379}, "minus_measured": {"volume": -0.02, "a": -0.003}, "volume_above_measured_percent": -0.2, "vCPU_hours": 2.3, "longest_run": "Our DFT code, r²SCAN+U single point (4 atoms, 1,372 k-points, spin-polarised, light settings): 4.8 min on 4 vCPUs (Intel Xeon)"}, {"method": "r²SCANh", "program": "our DFT code", "values": {"volume": 10.63, "a": 4.398}, "minus_measured": {"volume": 0.11, "a": 0.016}, "volume_above_measured_percent": 1.1, "vCPU_hours": 1.9, "longest_run": "Our DFT code, r²SCAN+U single point (4 atoms, 1,372 k-points, spin-polarised, light settings): 4.8 min on 4 vCPUs (Intel Xeon)"}]}}